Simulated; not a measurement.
{"formula": "BaNd2CuO5", "space_group": "P4/mbm", "property": "cell", "units": {"volume": "Å³ per atom", "a": "Å", "c": "Å"}, "notes": ["The measured volume is a single paper's, mostly at room temperature, and other papers' can differ from it by 1 or 2%.", "A calculated cell leaves out zero-point and thermal expansion, unless its method names them.", "The starting structure is a measured one from the Crystallography Open Database, with 18 atoms in the primitive cell.", "Our PAW files hold the 4f electrons of Nd in the core, as those of a trivalent ion, so its 4f moments and levels are left out unless a method treats that shell by name.", "The ground states with a U are in r²SCAN+U (U = 3 eV on Cu).", "Each ground state has the lowest of a few collinear magnetic orders, which needn't be the real crystal's.", "A method without structure_from relaxed the crystal itself. Its time sums all of its runs on this crystal, with any search of magnetic orders. A method with structure_from starts from that ground state, whose runs its time leaves out, and so does one with relaxed_again_from, which then relaxes the crystal by its own method. Runs on elements and free atoms, which many crystals share, are mostly left out too. Machines differ, so like runs' times can differ severalfold. K-points are counted before symmetry."], "measured": [{"quantity": "volume", "value": 14.53, "conditions": "at an unlisted temperature", "source": "Monatshefte für Chemie 117, 465, 1986; COD 2002119"}, {"quantity": "a", "value": 6.703, "conditions": "at an unlisted temperature", "source": "Monatshefte für Chemie 117, 465, 1986; COD 2002119"}, {"quantity": "c", "value": 5.819, "conditions": "at an unlisted temperature", "source": "Monatshefte für Chemie 117, 465, 1986; COD 2002119"}], "calculated": {"the local density approximation": [{"method": "LDA", "program": "dft", "values": {"volume": 13.88, "a": 6.607, "c": 5.723}, "minus_measured": {"volume": -0.65, "a": -0.096, "c": -0.096}, "volume_above_measured_percent": -4.4, "magnetic_order": "antiferromagnetic, undecided", "vCPU_hours": 1.2, "longest_run": "LDA single point (36 atoms, 32 k-points, spin-polarised, light settings): 85 s on 4 vCPUs (Intel Xeon)"}], "GGAs": [{"method": "BLYP", "program": "dft", "values": {"volume": 15.53, "a": 6.853, "c": 5.952}, "minus_measured": {"volume": 1.0, "a": 0.15, "c": 0.133}, "volume_above_measured_percent": 6.9, "magnetic_order": "antiferromagnetic, undecided", "vCPU_hours": 1.2, "longest_run": "BLYP single point (36 atoms, 32 k-points, spin-polarised, light settings): 75 s on 4 vCPUs (Intel Xeon)"}, {"method": "PBE", "program": "dft", "values": {"volume": 14.93, "a": 6.764, "c": 5.874}, "minus_measured": {"volume": 0.4, "a": 0.061, "c": 0.055}, "volume_above_measured_percent": 2.8, "magnetic_order": "antiferromagnetic, undecided", "vCPU_hours": 1.1, "longest_run": "PBE single point (36 atoms, 32 k-points, spin-polarised, light settings): 94 s on 4 vCPUs (Intel Xeon)"}, {"method": "PBEsol", "program": "dft", "values": {"volume": 14.3, "a": 6.67, "c": 5.785}, "minus_measured": {"volume": -0.23, "a": -0.033, "c": -0.034}, "volume_above_measured_percent": -1.6, "magnetic_order": "antiferromagnetic, undecided", "vCPU_hours": 0.97, "longest_run": "PBEsol single point (36 atoms, 32 k-points, spin-polarised, light settings): 1.9 min on 4 vCPUs (Intel Xeon)"}, {"method": "revPBE", "program": "dft", "values": {"volume": 15.26, "a": 6.813, "c": 5.92}, "minus_measured": {"volume": 0.73, "a": 0.11, "c": 0.101}, "volume_above_measured_percent": 5.1, "magnetic_order": "antiferromagnetic, undecided", "vCPU_hours": 0.85, "longest_run": "revPBE single point (36 atoms, 24 k-points, spin-polarised, light settings): 65 s on 4 vCPUs (Intel Xeon)"}, {"method": "RPBE", "program": "dft", "values": {"volume": 15.39, "a": 6.831, "c": 5.937}, "minus_measured": {"volume": 0.86, "a": 0.128, "c": 0.118}, "volume_above_measured_percent": 6.0, "magnetic_order": "antiferromagnetic, undecided", "vCPU_hours": 1.3, "longest_run": "RPBE relaxation (18 atoms, 72 k-points, spin-polarised, 7 steps): 90 s on 16 vCPUs (Intel Xeon)"}], "GGAs with dispersion forces": [{"method": "PBE+D3", "program": "dft", "values": {"volume": 14.59, "a": 6.71, "c": 5.832}, "minus_measured": {"volume": 0.06, "a": 0.007, "c": 0.013}, "volume_above_measured_percent": 0.4, "magnetic_order": "antiferromagnetic, undecided", "vCPU_hours": 0.91, "longest_run": "PBE+D3 relaxation (18 atoms, 72 k-points, spin-polarised, 6 steps): 46 s on 16 vCPUs (Intel Xeon)"}, {"method": "revPBE+D3", "program": "dft", "values": {"volume": 14.62, "a": 6.711, "c": 5.841}, "minus_measured": {"volume": 0.09, "a": 0.008, "c": 0.022}, "volume_above_measured_percent": 0.6, "magnetic_order": "ferromagnetic, undecided", "vCPU_hours": 1.1, "longest_run": "revPBE+D3 relaxation (18 atoms, 72 k-points, spin-polarised, 7 steps): 88 s on 16 vCPUs (Intel Xeon)"}], "meta-GGAs": [{"method": "r²SCAN", "program": "dft", "values": {"volume": 14.61, "a": 6.72, "c": 5.824}, "minus_measured": {"volume": 0.08, "a": 0.017, "c": 0.005}, "volume_above_measured_percent": 0.6, "magnetic_order": "ferromagnetic, undecided", "vCPU_hours": 1.1, "longest_run": "r²SCAN single point (36 atoms, 72 k-points, spin-polarised): 70 s on 16 vCPUs (Intel Xeon)"}, {"method": "r²SCAN+D3", "program": "dft", "values": {"volume": 14.46, "a": 6.696, "c": 5.805}, "minus_measured": {"volume": -0.07, "a": -0.007, "c": -0.014}, "volume_above_measured_percent": -0.4, "magnetic_order": "ferromagnetic, undecided", "vCPU_hours": 0.58, "longest_run": "r²SCAN+D3 single point (36 atoms, 16 k-points, spin-polarised, light settings): 57 s on 4 vCPUs (Intel Xeon)"}, {"method": "r²SCAN+D4", "program": "dft", "values": {"volume": 14.51, "a": 6.704, "c": 5.811}, "minus_measured": {"volume": -0.02, "a": 0.001, "c": -0.008}, "volume_above_measured_percent": -0.1, "magnetic_order": "ferromagnetic, undecided", "vCPU_hours": 0.82, "longest_run": "r²SCAN+D4 single point (36 atoms, 18 k-points, spin-polarised, light settings): 40 s on 4 vCPUs (Intel Xeon)"}, {"method": "r²SCAN+rVV10", "program": "dft", "values": {"volume": 14.45, "a": 6.694, "c": 5.803}, "minus_measured": {"volume": -0.08, "a": -0.009, "c": -0.016}, "volume_above_measured_percent": -0.5, "magnetic_order": "ferromagnetic, undecided", "vCPU_hours": 1.1, "longest_run": "r²SCAN+rVV10 single point with band energies (18 atoms, 144 k-points, bands at 44 k-points, spin-polarised): 49 s on 16 vCPUs (Intel Xeon)"}], "functionals with a Hubbard U": [{"method": "r²SCAN+U", "program": "dft", "values": {"volume": 14.63, "a": 6.718, "c": 5.834}, "minus_measured": {"volume": 0.1, "a": 0.015, "c": 0.015}, "volume_above_measured_percent": 0.7, "magnetic_order": "ferromagnetic, undecided", "vCPU_hours": 0.85, "longest_run": "r²SCAN+U single point with band energies (18 atoms, 144 k-points, bands at 44 k-points, spin-polarised): 55 s on 16 vCPUs (Intel Xeon)"}], "hybrid functionals": [{"method": "B3LYP", "program": "dft", "values": {"volume": 15.08, "a": 6.789, "c": 5.891}, "minus_measured": {"volume": 0.55, "a": 0.086, "c": 0.072}, "volume_above_measured_percent": 3.9, "magnetic_order": "ferromagnetic, undecided", "vCPU_hours": 23, "longest_run": "B3LYP relaxation (36 atoms, 18 k-points, spin-polarised, 5 steps): 22 min on 32 vCPUs (Intel Xeon)"}, {"method": "HSE06", "program": "dft", "values": {"volume": 14.56, "a": 6.709, "c": 5.823}, "minus_measured": {"volume": 0.03, "a": 0.006, "c": 0.004}, "volume_above_measured_percent": 0.2, "magnetic_order": "ferromagnetic, undecided", "vCPU_hours": 16, "longest_run": "HSE06 relaxation (36 atoms, 18 k-points, spin-polarised, 4 steps): 12 min on 32 vCPUs (Intel Xeon)"}, {"method": "HSE06+D3", "program": "dft", "values": {"volume": 14.1, "a": 6.634, "c": 5.766}, "minus_measured": {"volume": -0.43, "a": -0.069, "c": -0.053}, "volume_above_measured_percent": -2.9, "magnetic_order": "ferromagnetic, undecided", "vCPU_hours": 21, "longest_run": "HSE06+D3 relaxation (18 atoms, 36 k-points, spin-polarised, 6 steps): 14 min on 16 vCPUs (Intel Xeon)"}, {"method": "HSEsol", "program": "dft", "values": {"volume": 14.14, "a": 6.645, "c": 5.764}, "minus_measured": {"volume": -0.39, "a": -0.058, "c": -0.055}, "volume_above_measured_percent": -2.6, "magnetic_order": "ferromagnetic, undecided", "vCPU_hours": 17, "longest_run": "HSEsol relaxation (36 atoms, 18 k-points, spin-polarised, 5 steps): 12 min on 32 vCPUs (Intel Xeon)"}, {"method": "PBE0", "program": "dft", "values": {"volume": 14.56, "a": 6.71, "c": 5.822}, "minus_measured": {"volume": 0.03, "a": 0.007, "c": 0.003}, "volume_above_measured_percent": 0.3, "magnetic_order": "ferromagnetic, undecided", "vCPU_hours": 14, "longest_run": "PBE0 relaxation (36 atoms, 18 k-points, spin-polarised, 4 steps): 9.8 min on 32 vCPUs (Intel Xeon)"}, {"method": "r²SCAN0", "program": "dft", "values": {"volume": 14.43, "a": 6.69, "c": 5.802}, "minus_measured": {"volume": -0.1, "a": -0.013, "c": -0.017}, "volume_above_measured_percent": -0.7, "magnetic_order": "ferromagnetic, undecided", "vCPU_hours": 20, "longest_run": "r²SCAN0 relaxation (18 atoms, 36 k-points, spin-polarised, 5 steps): 13 min on 16 vCPUs (AMD EPYC)"}, {"method": "r²SCANh", "program": "dft", "values": {"volume": 14.53, "a": 6.708, "c": 5.814}, "minus_measured": {"volume": 0.0, "a": 0.005, "c": -0.005}, "volume_above_measured_percent": 0.1, "magnetic_order": "ferromagnetic, undecided", "vCPU_hours": 17, "longest_run": "r²SCANh relaxation (18 atoms, 36 k-points, spin-polarised, 5 steps): 11 min on 16 vCPUs (Intel Xeon)"}]}}